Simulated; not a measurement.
{"formula": "EuIrGe3", "space_group": "I4mm", "property": "magnetic order and moments", "units": {}, "notes": ["A real order can be non-collinear, or repeat over a longer distance than any of the few arrangements that are calculated.", "A calculated order is given here only by its sort, so an antiferromagnetic one may have another pattern than the measured one.", "The starting structure is a calculated one from the Materials Project, with 5 atoms in the primitive cell.", "Each ground state has the lowest of a few collinear magnetic orders, which needn't be the real crystal's.", "A method without structure_from relaxed the crystal itself. Its time sums all of its runs on this crystal, with any search of magnetic orders. A method with structure_from starts from that ground state, whose runs its time leaves out, and so does one with relaxed_again_from, which then relaxes the crystal by its own method. Runs on elements and free atoms, which many crystals share, are mostly left out too. Machines differ, so like runs' times can differ severalfold. K-points are counted before symmetry."], "measured": [{"quantity": "magnetic order of Eu", "value": "antiferromagnetic", "conditions": "of the Eu moments, cycloidal, with k = (0.012, 0.012, 0.8), at 2.4 K, by resonant x-ray diffraction, on a single crystal", "source": "Matsumura et al., arXiv:2206.06596, 2022"}], "calculated": {"the local density approximation": [{"method": "LDA, among collinear orders", "program": "our DFT code", "values": {"magnetic order of Eu": "antiferromagnetic"}, "vCPU_hours": 0.3, "longest_run": "Our DFT code, LDA single point (10 atoms, 256 k-points, spin-polarised, light settings): 41 s on 4 vCPUs (Intel Xeon)"}], "GGAs": [{"method": "AM05, among collinear orders", "program": "VASP 6.6.1", "values": {"magnetic order of Eu": "antiferromagnetic"}}, {"method": "BLYP, among collinear orders", "program": "our DFT code", "values": {"magnetic order of Eu": "antiferromagnetic"}, "vCPU_hours": 0.7, "longest_run": "Our DFT code, BLYP single point with band energies (10 atoms, 512 k-points, bands at 264 k-points, spin-polarised): 68 s on 16 vCPUs (AMD EPYC)"}, {"method": "PBE, among collinear orders", "program": "our DFT code", "qualified_as": {"magnetic order of Eu": "undecided"}, "values": {"magnetic order of Eu": "antiferromagnetic"}, "vCPU_hours": 0.48, "longest_run": "Our DFT code, PBE single point (10 atoms, 432 k-points, spin-polarised): 47 s on 4 vCPUs (Intel Xeon)"}, {"method": "PBEsol, among collinear orders", "program": "our DFT code", "values": {"magnetic order of Eu": "antiferromagnetic"}, "vCPU_hours": 0.87, "longest_run": "Our DFT code, PBEsol single point with band energies (10 atoms, 512 k-points, bands at 314 k-points, spin-polarised): 1.8 min on 16 vCPUs (Intel Xeon)"}, {"method": "revPBE, among collinear orders", "program": "our DFT code", "qualified_as": {"magnetic order of Eu": "undecided"}, "values": {"magnetic order of Eu": "antiferromagnetic"}, "vCPU_hours": 0.59, "longest_run": "Our DFT code, revPBE single point with band energies (10 atoms, 432 k-points, bands at 179 k-points, spin-polarised): 58 s on 16 vCPUs (Intel Xeon)"}, {"method": "RPBE, among collinear orders", "program": "our DFT code", "qualified_as": {"magnetic order of Eu": "undecided"}, "values": {"magnetic order of Eu": "antiferromagnetic"}, "vCPU_hours": 0.38, "longest_run": "Our DFT code, RPBE single point (10 atoms, 432 k-points, spin-polarised): 51 s on 4 vCPUs (Intel Xeon)"}], "GGAs with dispersion forces": [{"method": "BEEF-vdW, among collinear orders", "program": "VASP 6.6.1", "qualified_as": {"magnetic order of Eu": "undecided"}, "values": {"magnetic order of Eu": "antiferromagnetic"}}, {"method": "optB86b-vdW, among collinear orders", "program": "VASP 6.6.1", "values": {"magnetic order of Eu": "antiferromagnetic"}}, {"method": "optB88-vdW, among collinear orders", "program": "VASP 6.6.1", "qualified_as": {"magnetic order of Eu": "undecided"}, "values": {"magnetic order of Eu": "antiferromagnetic"}}, {"method": "PBE+D3, among collinear orders", "program": "our DFT code", "values": {"magnetic order of Eu": "antiferromagnetic"}, "vCPU_hours": 0.78, "longest_run": "Our DFT code, PBE+D3 single point with band energies (10 atoms, 512 k-points, bands at 314 k-points, spin-polarised): 81 s on 16 vCPUs (AMD EPYC)"}, {"method": "rev-vdW-DF2, among collinear orders", "program": "VASP 6.6.1", "values": {"magnetic order of Eu": "antiferromagnetic"}}, {"method": "revPBE+D3, among collinear orders", "program": "our DFT code", "values": {"magnetic order of Eu": "antiferromagnetic"}, "vCPU_hours": 0.44, "longest_run": "Our DFT code, revPBE+D3 single point (10 atoms, 486 k-points, spin-polarised): 51 s on 4 vCPUs (Intel Xeon)"}, {"method": "rVV10, among collinear orders", "program": "VASP 6.6.1", "values": {"magnetic order of Eu": "antiferromagnetic"}}, {"method": "vdW-DF-cx, among collinear orders", "program": "VASP 6.6.1", "values": {"magnetic order of Eu": "antiferromagnetic"}}, {"method": "vdW-DF2, among collinear orders", "program": "VASP 6.6.1", "qualified_as": {"magnetic order of Eu": "undecided"}, "values": {"magnetic order of Eu": "antiferromagnetic"}}, {"method": "vdW-DF3-opt2, among collinear orders", "program": "VASP 6.6.1", "values": {"magnetic order of Eu": "antiferromagnetic"}}], "meta-GGAs": [{"method": "LAK, among collinear orders", "program": "VASP 6.6.1", "values": {"magnetic order of Eu": "antiferromagnetic"}}, {"method": "r²SCAN+D3, among collinear orders", "program": "our DFT code", "values": {"magnetic order of Eu": "antiferromagnetic"}, "vCPU_hours": 0.62, "longest_run": "Our DFT code, r²SCAN+D3 single point with band energies (10 atoms, 512 k-points, bands at 314 k-points, spin-polarised): 48 s on 16 vCPUs (AMD EPYC)"}, {"method": "r²SCAN+D4, among collinear orders", "program": "our DFT code", "values": {"magnetic order of Eu": "antiferromagnetic"}, "vCPU_hours": 0.81, "longest_run": "Our DFT code, r²SCAN+D4 single point with band energies (10 atoms, 512 k-points, bands at 314 k-points, spin-polarised): 60 s on 16 vCPUs (AMD EPYC)"}, {"method": "r²SCAN+rVV10, among collinear orders", "program": "our DFT code", "values": {"magnetic order of Eu": "antiferromagnetic"}, "vCPU_hours": 1.1, "longest_run": "Our DFT code, r²SCAN+rVV10 single point with band energies (10 atoms, 512 k-points, bands at 314 k-points, spin-polarised): 1.8 min on 16 vCPUs (Intel Xeon)"}, {"method": "r²SCAN, among collinear orders", "program": "our DFT code", "values": {"magnetic order of Eu": "antiferromagnetic"}, "vCPU_hours": 1.0, "longest_run": "Our DFT code, r²SCAN single point with band energies (10 atoms, 512 k-points, bands at 314 k-points, spin-polarised): 67 s on 16 vCPUs (AMD EPYC)"}, {"method": "r²SCAN, among collinear orders", "program": "VASP 6.6.1", "values": {"magnetic order of Eu": "antiferromagnetic"}}], "hybrid functionals": [{"method": "B3LYP, among a few collinear orders from r²SCAN's search", "program": "our DFT code", "qualified_as": {"magnetic order of Eu": "undecided"}, "values": {"magnetic order of Eu": "ferromagnetic"}, "vCPU_hours": 9.8, "longest_run": "Our DFT code, B3LYP relaxation (10 atoms, 64 k-points, spin-polarised, 5 steps): 17 min on 16 vCPUs (AMD EPYC)"}, {"method": "HSE06+D3, among a few collinear orders from r²SCAN's search", "program": "our DFT code", "qualified_as": {"magnetic order of Eu": "undecided"}, "values": {"magnetic order of Eu": "ferromagnetic"}, "vCPU_hours": 9.1, "longest_run": "Our DFT code, HSE06+D3 relaxation (10 atoms, 64 k-points, spin-polarised, 5 steps): 18 min on 16 vCPUs (AMD EPYC)"}, {"method": "HSE06, among a few collinear orders from r²SCAN's search", "program": "our DFT code", "qualified_as": {"magnetic order of Eu": "undecided"}, "values": {"magnetic order of Eu": "ferromagnetic"}, "vCPU_hours": 9.1, "longest_run": "Our DFT code, HSE06 relaxation (10 atoms, 64 k-points, spin-polarised, 4 steps): 13 min on 16 vCPUs (AMD EPYC)"}, {"method": "HSEsol, among a few collinear orders from r²SCAN's search", "program": "our DFT code", "qualified_as": {"magnetic order of Eu": "undecided"}, "values": {"magnetic order of Eu": "antiferromagnetic"}, "vCPU_hours": 8.5, "longest_run": "Our DFT code, HSEsol relaxation (10 atoms, 64 k-points, spin-polarised, 4 steps): 13 min on 16 vCPUs (AMD EPYC)"}, {"method": "PBE0, among a few collinear orders from r²SCAN's search", "program": "our DFT code", "qualified_as": {"magnetic order of Eu": "undecided"}, "values": {"magnetic order of Eu": "ferromagnetic"}, "vCPU_hours": 10, "longest_run": "Our DFT code, PBE0 relaxation (10 atoms, 64 k-points, spin-polarised, 4 steps): 19 min on 16 vCPUs (AMD EPYC)"}, {"method": "r²SCAN0, among a few collinear orders from r²SCAN's search", "program": "our DFT code", "qualified_as": {"magnetic order of Eu": "undecided"}, "values": {"magnetic order of Eu": "ferromagnetic"}, "vCPU_hours": 13, "longest_run": "Our DFT code, r²SCAN0 relaxation (10 atoms, 64 k-points, spin-polarised, 5 steps): 19 min on 16 vCPUs (AMD EPYC)"}, {"method": "r²SCANh, among a few collinear orders from r²SCAN's search", "program": "our DFT code", "qualified_as": {"magnetic order of Eu": "undecided"}, "values": {"magnetic order of Eu": "antiferromagnetic"}, "vCPU_hours": 11, "longest_run": "Our DFT code, r²SCANh relaxation (10 atoms, 64 k-points, spin-polarised, 4 steps): 13 min on 16 vCPUs (AMD EPYC)"}]}, "without_a_value": [{"methods": ["SCAN in VASP"], "why": "Our set-up doesn't run it."}, {"methods": ["revTPSS in VASP"], "why": "Our set-up doesn't run it."}, {"methods": ["MS2 in VASP"], "why": "Our set-up doesn't run it."}, {"methods": ["OFR2 in VASP"], "why": "Our set-up doesn't run it."}]}